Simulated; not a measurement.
{"formula": "YF3", "space_group": "Pnma", "property": "cell", "units": {"volume": "Å³ per atom", "a": "Å", "b": "Å", "c": "Å"}, "notes": ["The measured volume is a single paper's, mostly at room temperature, and other papers' can differ from it by 1 or 2%.", "A calculated cell leaves out zero-point and thermal expansion, unless its method names them.", "The starting structure is a measured one from the Crystallography Open Database, with 16 atoms in the primitive cell.", "A method without structure_from relaxed the crystal itself. Its time sums all of its runs on this crystal, with any search of magnetic orders. A method with structure_from starts from that ground state, whose runs its time leaves out, and so does one with relaxed_again_from, which then relaxes the crystal by its own method. Runs on elements and free atoms, which many crystals share, are mostly left out too. Machines differ, so like runs' times can differ severalfold. K-points are counted before symmetry."], "measured": [{"quantity": "volume", "value": 11.95, "conditions": "at an unlisted temperature", "source": "Zalkin and Templeton, Journal of the American Chemical Society 75, 2453, 1953; COD 4124705"}, {"quantity": "a", "value": 6.353, "conditions": "at an unlisted temperature", "source": "Zalkin and Templeton, Journal of the American Chemical Society 75, 2453, 1953; COD 4124705"}, {"quantity": "b", "value": 6.85, "conditions": "at an unlisted temperature", "source": "Zalkin and Templeton, Journal of the American Chemical Society 75, 2453, 1953; COD 4124705"}, {"quantity": "c", "value": 4.393, "conditions": "at an unlisted temperature", "source": "Zalkin and Templeton, Journal of the American Chemical Society 75, 2453, 1953; COD 4124705"}], "calculated": {"learned potentials": [{"method": "MACE-MPA-0 (a learned potential that was trained on PBE), at its own relaxed structure and not DFT's", "program": "UPET 0.3.1; MACE 0.3.16; ASE 3.30", "calculation": "a look by learned potentials", "values": {"volume": 13.08}, "minus_measured": {"volume": 1.13}, "vCPU_hours": 0.32, "longest_run": "The learned potentials MACE-MPA-0, PET-MAD, PET-OMat and PET-OMATPES, relaxation in each (38 atoms): 58 s on 4 vCPUs (AMD EPYC)", "time_is_shared_with": ["PET-MAD", "PET-OMATPES", "PET-OMat"]}, {"method": "PET-MAD (a learned potential that was trained on r²SCAN), at its own relaxed structure and not DFT's", "program": "UPET 0.3.1; MACE 0.3.16; ASE 3.30", "calculation": "a look by learned potentials", "values": {"volume": 12.02}, "minus_measured": {"volume": 0.07}, "vCPU_hours": 0.32, "longest_run": "The learned potentials MACE-MPA-0, PET-MAD, PET-OMat and PET-OMATPES, relaxation in each (38 atoms): 58 s on 4 vCPUs (AMD EPYC)", "time_is_shared_with": ["PET-OMATPES", "PET-OMat", "MACE-MPA-0"]}, {"method": "PET-OMat (a learned potential that was trained on PBE), at its own relaxed structure and not DFT's", "program": "UPET 0.3.1; MACE 0.3.16; ASE 3.30", "calculation": "a look by learned potentials", "values": {"volume": 12.89}, "minus_measured": {"volume": 0.94}, "vCPU_hours": 0.32, "longest_run": "The learned potentials MACE-MPA-0, PET-MAD, PET-OMat and PET-OMATPES, relaxation in each (38 atoms): 58 s on 4 vCPUs (AMD EPYC)", "time_is_shared_with": ["PET-MAD", "PET-OMATPES", "MACE-MPA-0"]}, {"method": "PET-OMATPES (a learned potential that was trained on r²SCAN), at its own relaxed structure and not DFT's", "program": "UPET 0.3.1; MACE 0.3.16; ASE 3.30", "calculation": "a look by learned potentials", "values": {"volume": 11.94}, "minus_measured": {"volume": -0.01}, "vCPU_hours": 0.32, "longest_run": "The learned potentials MACE-MPA-0, PET-MAD, PET-OMat and PET-OMATPES, relaxation in each (38 atoms): 58 s on 4 vCPUs (AMD EPYC)", "time_is_shared_with": ["PET-MAD", "PET-OMat", "MACE-MPA-0"]}], "the local density approximation": [{"method": "LDA", "program": "our DFT code", "values": {"volume": 11.33, "a": 6.303, "b": 6.746, "c": 4.262}, "minus_measured": {"volume": -0.62, "a": -0.05, "b": -0.104, "c": -0.131}, "volume_above_measured_percent": -5.2, "vCPU_hours": 0.089, "longest_run": "Our DFT code, LDA single point with band energies (16 atoms, 54 k-points, bands at 89 k-points): 17 s on 4 vCPUs (Intel Xeon)"}], "GGAs": [{"method": "BLYP", "program": "our DFT code", "values": {"volume": 13.42, "a": 6.207, "b": 6.979, "c": 4.956}, "minus_measured": {"volume": 1.47, "a": -0.146, "b": 0.129, "c": 0.563}, "volume_above_measured_percent": 12.3, "vCPU_hours": 0.098, "longest_run": "Our DFT code, BLYP relaxation (16 atoms, 48 k-points, 9 steps): 19 s on 4 vCPUs (Intel Xeon)"}, {"method": "PBE", "program": "VASP 6.6.1", "values": {"volume": 12.97, "a": 6.18, "b": 6.922, "c": 4.851}, "minus_measured": {"volume": 1.02, "a": -0.173, "b": 0.072, "c": 0.458}, "volume_above_measured_percent": 8.5}, {"method": "PBE", "program": "our DFT code", "values": {"volume": 12.94, "a": 6.187, "b": 6.926, "c": 4.833}, "minus_measured": {"volume": 0.99, "a": -0.166, "b": 0.076, "c": 0.44}, "volume_above_measured_percent": 8.3, "vCPU_hours": 0.098, "longest_run": "Our DFT code, PBE relaxation (16 atoms, 48 k-points, 11 steps): 21 s on 4 vCPUs (Intel Xeon)"}, {"method": "PBEsol", "program": "our DFT code", "values": {"volume": 11.83, "a": 6.33, "b": 6.84, "c": 4.37}, "minus_measured": {"volume": -0.12, "a": -0.023, "b": -0.01, "c": -0.023}, "volume_above_measured_percent": -1.0, "vCPU_hours": 0.09, "longest_run": "Our DFT code, PBEsol single point with band energies (16 atoms, 48 k-points, bands at 87 k-points): 22 s on 4 vCPUs (Intel Xeon)"}, {"method": "PBEsol", "program": "VASP 6.6.1", "values": {"volume": 11.8, "a": 6.355, "b": 6.833, "c": 4.349}, "minus_measured": {"volume": -0.15, "a": 0.002, "b": -0.017, "c": -0.044}, "volume_above_measured_percent": -1.2}, {"method": "revPBE", "program": "our DFT code", "values": {"volume": 13.61, "a": 6.179, "b": 7.021, "c": 5.019}, "minus_measured": {"volume": 1.66, "a": -0.174, "b": 0.171, "c": 0.626}, "volume_above_measured_percent": 13.9, "vCPU_hours": 0.093, "longest_run": "Our DFT code, revPBE single point with band energies (16 atoms, 48 k-points, bands at 72 k-points): 21 s on 4 vCPUs (Intel Xeon)"}, {"method": "RPBE", "program": "our DFT code", "values": {"volume": 13.8, "a": 6.18, "b": 7.061, "c": 5.061}, "minus_measured": {"volume": 1.85, "a": -0.173, "b": 0.211, "c": 0.668}, "volume_above_measured_percent": 15.5, "vCPU_hours": 0.091, "longest_run": "Our DFT code, RPBE single point with band energies (16 atoms, 48 k-points, bands at 73 k-points): 23 s on 4 vCPUs (Intel Xeon)"}], "GGAs with dispersion forces": [{"method": "BEEF-vdW", "program": "VASP 6.6.1", "values": {"volume": 13.26, "a": 6.209, "b": 6.989, "c": 4.889}, "minus_measured": {"volume": 1.31, "a": -0.144, "b": 0.139, "c": 0.496}, "volume_above_measured_percent": 11.0}, {"method": "optB86b-vdW", "program": "VASP 6.6.1", "values": {"volume": 12.05, "a": 6.365, "b": 6.88, "c": 4.402}, "minus_measured": {"volume": 0.1, "a": 0.012, "b": 0.03, "c": 0.009}, "volume_above_measured_percent": 0.8}, {"method": "PBE+D3", "program": "our DFT code", "values": {"volume": 12.31, "a": 6.292, "b": 6.906, "c": 4.532}, "minus_measured": {"volume": 0.36, "a": -0.061, "b": 0.056, "c": 0.139}, "volume_above_measured_percent": 3.0, "vCPU_hours": 0.092, "longest_run": "Our DFT code, PBE+D3 single point with band energies (16 atoms, 48 k-points, bands at 87 k-points): 20 s on 4 vCPUs (Intel Xeon)"}, {"method": "rev-vdW-DF2", "program": "VASP 6.6.1", "values": {"volume": 12.08, "a": 6.362, "b": 6.886, "c": 4.41}, "minus_measured": {"volume": 0.13, "a": 0.009, "b": 0.036, "c": 0.017}, "volume_above_measured_percent": 1.1}, {"method": "revPBE+D3", "program": "our DFT code", "values": {"volume": 12.8, "a": 6.195, "b": 6.935, "c": 4.768}, "minus_measured": {"volume": 0.85, "a": -0.158, "b": 0.085, "c": 0.375}, "volume_above_measured_percent": 7.1, "vCPU_hours": 0.11, "longest_run": "Our DFT code, revPBE+D3 relaxation (16 atoms, 48 k-points, 9 steps): 20 s on 4 vCPUs (Intel Xeon)"}, {"method": "rVV10", "program": "VASP 6.6.1", "values": {"volume": 12.25, "a": 6.402, "b": 6.921, "c": 4.424}, "minus_measured": {"volume": 0.3, "a": 0.049, "b": 0.071, "c": 0.031}, "volume_above_measured_percent": 2.5}, {"method": "vdW-DF-cx", "program": "VASP 6.6.1", "values": {"volume": 11.94, "a": 6.361, "b": 6.858, "c": 4.379}, "minus_measured": {"volume": -0.01, "a": 0.008, "b": 0.008, "c": -0.014}, "volume_above_measured_percent": -0.1}, {"method": "vdW-DF2", "program": "VASP 6.6.1", "values": {"volume": 12.87, "a": 6.412, "b": 7.013, "c": 4.579}, "minus_measured": {"volume": 0.92, "a": 0.059, "b": 0.163, "c": 0.186}, "volume_above_measured_percent": 7.7}, {"method": "vdW-DF3-opt2", "program": "VASP 6.6.1", "values": {"volume": 11.99, "a": 6.381, "b": 6.87, "c": 4.376}, "minus_measured": {"volume": 0.04, "a": 0.028, "b": 0.02, "c": -0.017}, "volume_above_measured_percent": 0.3}], "meta-GGAs": [{"method": "LAK", "program": "VASP 6.6.1", "values": {"volume": 12.19, "a": 6.44, "b": 6.91, "c": 4.384}, "minus_measured": {"volume": 0.24, "a": 0.087, "b": 0.06, "c": -0.009}, "volume_above_measured_percent": 2.0}, {"method": "MS2", "program": "VASP 6.6.1", "values": {"volume": 11.99, "a": 6.373, "b": 6.871, "c": 4.379}, "minus_measured": {"volume": 0.04, "a": 0.02, "b": 0.021, "c": -0.014}, "volume_above_measured_percent": 0.3}, {"method": "revTPSS", "program": "VASP 6.6.1", "values": {"volume": 12.1, "a": 6.403, "b": 6.893, "c": 4.386}, "minus_measured": {"volume": 0.15, "a": 0.05, "b": 0.043, "c": -0.007}, "volume_above_measured_percent": 1.3}, {"method": "r²SCAN", "program": "our DFT code", "values": {"volume": 11.97, "a": 6.378, "b": 6.862, "c": 4.375}, "minus_measured": {"volume": 0.02, "a": 0.025, "b": 0.012, "c": -0.018}, "volume_above_measured_percent": 0.2, "vCPU_hours": 0.074, "longest_run": "Our DFT code, r²SCAN single point (16 atoms, 192 k-points): 17 s on 4 vCPUs (Intel Xeon Platinum 8488C)"}, {"method": "r²SCAN", "program": "VASP 6.6.1", "values": {"volume": 11.99, "a": 6.372, "b": 6.869, "c": 4.384}, "minus_measured": {"volume": 0.04, "a": 0.019, "b": 0.019, "c": -0.009}, "volume_above_measured_percent": 0.4}, {"method": "r²SCAN", "program": "ABINIT 10.8.3", "values": {"volume": 11.96, "a": 6.373, "b": 6.86, "c": 4.377}, "minus_measured": {"volume": 0.01, "a": 0.02, "b": 0.01, "c": -0.016}, "volume_above_measured_percent": 0.1}, {"method": "r²SCAN+D3", "program": "our DFT code", "values": {"volume": 11.87, "a": 6.373, "b": 6.846, "c": 4.354}, "minus_measured": {"volume": -0.08, "a": 0.02, "b": -0.004, "c": -0.039}, "volume_above_measured_percent": -0.6, "vCPU_hours": 0.096, "longest_run": "Our DFT code, r²SCAN+D3 relaxation (16 atoms, 48 k-points, 6 steps): 16 s on 4 vCPUs (Intel Xeon)"}, {"method": "r²SCAN+D4", "program": "our DFT code", "values": {"volume": 11.9, "a": 6.373, "b": 6.851, "c": 4.361}, "minus_measured": {"volume": -0.05, "a": 0.02, "b": 0.001, "c": -0.032}, "volume_above_measured_percent": -0.4, "vCPU_hours": 0.087, "longest_run": "Our DFT code, r²SCAN+D4 single point (16 atoms, 48 k-points, spin-polarised): 15 s on 4 vCPUs (Intel Xeon)"}, {"method": "r²SCAN+rVV10", "program": "our DFT code", "values": {"volume": 11.83, "a": 6.374, "b": 6.837, "c": 4.341}, "minus_measured": {"volume": -0.12, "a": 0.021, "b": -0.013, "c": -0.052}, "volume_above_measured_percent": -1.0, "vCPU_hours": 0.062, "longest_run": "Our DFT code, r²SCAN+rVV10 single point (16 atoms, 192 k-points): 12 s on 4 vCPUs (Intel Xeon 6975P-C)"}, {"method": "SCAN", "program": "VASP 6.6.1", "values": {"volume": 11.9, "a": 6.37, "b": 6.853, "c": 4.362}, "minus_measured": {"volume": -0.05, "a": 0.017, "b": 0.003, "c": -0.031}, "volume_above_measured_percent": -0.4}], "hybrid functionals": [{"method": "B3LYP", "program": "our DFT code", "values": {"volume": 12.86, "a": 6.207, "b": 6.907, "c": 4.799}, "minus_measured": {"volume": 0.91, "a": -0.146, "b": 0.057, "c": 0.406}, "volume_above_measured_percent": 7.6, "vCPU_hours": 0.3, "longest_run": "Our DFT code, B3LYP relaxation (16 atoms, 16 k-points, 8 steps): 25 s on 16 vCPUs (AMD EPYC)"}, {"method": "HSE06", "program": "our DFT code", "values": {"volume": 12.37, "a": 6.222, "b": 6.872, "c": 4.628}, "minus_measured": {"volume": 0.42, "a": -0.131, "b": 0.022, "c": 0.235}, "volume_above_measured_percent": 3.5, "vCPU_hours": 0.26, "longest_run": "Our DFT code, HSE06 relaxation (16 atoms, 16 k-points, 7 steps): 26 s on 16 vCPUs (AMD EPYC)"}, {"method": "HSE06", "program": "VASP 6.6.1", "values": {"volume": 12.21, "a": 6.271, "b": 6.877, "c": 4.531}, "minus_measured": {"volume": 0.26, "a": -0.082, "b": 0.027, "c": 0.138}, "volume_above_measured_percent": 2.2}, {"method": "HSE06+D3", "program": "our DFT code", "values": {"volume": 11.81, "a": 6.328, "b": 6.833, "c": 4.372}, "minus_measured": {"volume": -0.14, "a": -0.025, "b": -0.017, "c": -0.021}, "volume_above_measured_percent": -1.1, "vCPU_hours": 0.32, "longest_run": "Our DFT code, HSE06+D3 relaxation (16 atoms, 16 k-points, 5 steps): 33 s on 16 vCPUs (AMD EPYC)"}, {"method": "HSEsol", "program": "our DFT code", "values": {"volume": 11.65, "a": 6.322, "b": 6.803, "c": 4.333}, "minus_measured": {"volume": -0.3, "a": -0.031, "b": -0.047, "c": -0.06}, "volume_above_measured_percent": -2.5, "vCPU_hours": 0.45, "longest_run": "Our DFT code, HSEsol relaxation (16 atoms, 16 k-points, 4 steps): 41 s on 16 vCPUs (AMD EPYC)"}, {"method": "PBE0", "program": "our DFT code", "values": {"volume": 12.25, "a": 6.257, "b": 6.872, "c": 4.558}, "minus_measured": {"volume": 0.3, "a": -0.096, "b": 0.022, "c": 0.165}, "volume_above_measured_percent": 2.5, "vCPU_hours": 0.28, "longest_run": "Our DFT code, PBE0 relaxation (16 atoms, 16 k-points, 8 steps): 32 s on 16 vCPUs (AMD EPYC)"}, {"method": "r²SCAN0", "program": "our DFT code", "values": {"volume": 11.8, "a": 6.36, "b": 6.827, "c": 4.349}, "minus_measured": {"volume": -0.15, "a": 0.007, "b": -0.023, "c": -0.044}, "volume_above_measured_percent": -1.2, "vCPU_hours": 0.31, "longest_run": "Our DFT code, r²SCAN0 relaxation (16 atoms, 16 k-points, 5 steps): 39 s on 16 vCPUs (AMD EPYC)"}, {"method": "r²SCANh", "program": "our DFT code", "values": {"volume": 11.91, "a": 6.367, "b": 6.851, "c": 4.368}, "minus_measured": {"volume": -0.04, "a": 0.014, "b": 0.001, "c": -0.025}, "volume_above_measured_percent": -0.3, "vCPU_hours": 0.23, "longest_run": "Our DFT code, r²SCANh relaxation (16 atoms, 16 k-points, 4 steps): 19 s on 16 vCPUs (AMD EPYC)"}]}, "without_a_value": [{"methods": ["AM05 in VASP"], "why": "Our set-up doesn't run it."}, {"methods": ["optB88-vdW in VASP"], "why": "Our set-up doesn't run it."}, {"methods": ["r²SCAN-L in VASP"], "why": "Our set-up doesn't run it."}, {"methods": ["OFR2 in VASP"], "why": "Our set-up doesn't run it."}]}